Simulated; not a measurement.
{"formula": "HoPO4", "space_group": "I4_1/amd", "property": "formation and cohesive energy", "units": {"formation energy": "eV per atom"}, "notes": ["A measured enthalpy of formation is usually for about 298 K, and from the elements in their standard states. It includes zero-point motion and the heat that the compound and its elements take up from 0 K, which a calculated formation energy leaves out.", "The measured volume is a single paper's, mostly at room temperature, and other papers' can differ from it by 1 or 2%.", "The starting structure is a measured one from the Crystallography Open Database, with 12 atoms in the primitive cell.", "Our PAW files hold the 4f electrons of Ho in the core, as those of a trivalent ion, so its 4f moments and levels are left out unless a method treats that shell by name.", "A method without structure_from relaxed the crystal itself. Its time sums all of its runs on this crystal, with any search of magnetic orders. A method with structure_from starts from that ground state, whose runs its time leaves out, and so does one with relaxed_again_from, which then relaxes the crystal by its own method. Runs on elements and free atoms, which many crystals share, are mostly left out too. Machines differ, so like runs' times can differ severalfold. K-points are counted before symmetry."], "measured": [{"quantity": "enthalpy of formation", "value": -3.406, "conditions": "at 298 K, by oxide-melt solution calorimetry, taken here to be of the form with space group I4_1/amd", "source": "quoted by Gysi et al., Chemical Geology, 2021", "remark": "Measured enthalpies take phosphorus as white or red, and white lies well above the black form that is calculated."}], "calculated": {"the local density approximation": [{"method": "LDA", "program": "our DFT code", "notes": ["Its PAW files were made for PBE, and in tests two programs' LDA formation energies typically differed by 0.01 eV per atom, and by 0.02 in oxides."], "values": {"formation energy": -3.432}, "minus_measured": {"formation energy": -0.026}, "volume_above_measured_percent": -4.3, "vCPU_hours": 0.052, "longest_run": "Our DFT code, LDA relaxation (12 atoms, 4×4×4 k-mesh, 7 steps): 13 s on 4 vCPUs (Intel Xeon)"}], "GGAs": [{"method": "BLYP", "program": "our DFT code", "values": {"formation energy": -3.069}, "minus_measured": {"formation energy": 0.337}, "volume_above_measured_percent": 4.7, "vCPU_hours": 0.084, "longest_run": "Our DFT code, BLYP relaxation (12 atoms, 4×4×4 k-mesh, 7 steps): 33 s on 4 vCPUs (Intel Xeon)"}, {"method": "PBE", "program": "our DFT code", "values": {"formation energy": -3.026}, "minus_measured": {"formation energy": 0.38}, "volume_above_measured_percent": 2.2, "vCPU_hours": 0.08, "longest_run": "Our DFT code, PBE relaxation (12 atoms, 4×4×4 k-mesh, 7 steps): 26 s on 4 vCPUs (Intel Xeon)"}, {"method": "PBEsol", "program": "our DFT code", "values": {"formation energy": -3.141}, "minus_measured": {"formation energy": 0.265}, "volume_above_measured_percent": -1.3, "vCPU_hours": 0.057, "longest_run": "Our DFT code, PBEsol relaxation (12 atoms, 4×4×4 k-mesh, 6 steps): 21 s on 4 vCPUs (Intel Xeon)"}, {"method": "revPBE", "program": "our DFT code", "values": {"formation energy": -2.858}, "minus_measured": {"formation energy": 0.548}, "volume_above_measured_percent": 4.6, "vCPU_hours": 0.084, "longest_run": "Our DFT code, revPBE relaxation (12 atoms, 4×4×4 k-mesh, 7 steps): 33 s on 4 vCPUs (Intel Xeon)"}, {"method": "RPBE", "program": "our DFT code", "values": {"formation energy": -2.843}, "minus_measured": {"formation energy": 0.563}, "volume_above_measured_percent": 5.5, "vCPU_hours": 0.088, "longest_run": "Our DFT code, RPBE relaxation (12 atoms, 4×4×4 k-mesh, 7 steps): 33 s on 4 vCPUs (Intel Xeon)"}], "GGAs with dispersion forces": [{"method": "BEEF-vdW", "program": "VASP 6.6.1", "values": {"formation energy": -3.041}, "minus_measured": {"formation energy": 0.365}, "volume_above_measured_percent": 2.9}, {"method": "optB86b-vdW", "program": "VASP 6.6.1", "values": {"formation energy": -3.199}, "minus_measured": {"formation energy": 0.207}, "volume_above_measured_percent": 0.0}, {"method": "optB88-vdW", "program": "VASP 6.6.1", "values": {"formation energy": -3.25}, "minus_measured": {"formation energy": 0.156}, "volume_above_measured_percent": 0.7}, {"method": "PBE+D3", "program": "our DFT code", "values": {"formation energy": -3.102}, "minus_measured": {"formation energy": 0.304}, "volume_above_measured_percent": 0.2, "vCPU_hours": 0.067, "longest_run": "Our DFT code, PBE+D3 relaxation (12 atoms, 4×4×4 k-mesh, 6 steps): 21 s on 4 vCPUs (Intel Xeon)"}, {"method": "rev-vdW-DF2", "program": "VASP 6.6.1", "values": {"formation energy": -3.183}, "minus_measured": {"formation energy": 0.223}, "volume_above_measured_percent": 0.1}, {"method": "revPBE+D3", "program": "our DFT code", "values": {"formation energy": -3.007}, "minus_measured": {"formation energy": 0.399}, "volume_above_measured_percent": 0.3, "vCPU_hours": 0.078, "longest_run": "Our DFT code, revPBE+D3 relaxation (12 atoms, 4×4×4 k-mesh, 5 steps): 25 s on 4 vCPUs (Intel Xeon)"}, {"method": "rVV10", "program": "VASP 6.6.1", "values": {"formation energy": -3.161}, "minus_measured": {"formation energy": 0.245}, "volume_above_measured_percent": 2.4}, {"method": "vdW-DF-cx", "program": "VASP 6.6.1", "values": {"formation energy": -3.156}, "minus_measured": {"formation energy": 0.25}, "volume_above_measured_percent": -0.7}, {"method": "vdW-DF2", "program": "VASP 6.6.1", "values": {"formation energy": -3.189}, "minus_measured": {"formation energy": 0.217}, "volume_above_measured_percent": 5.8}, {"method": "vdW-DF3-opt2", "program": "VASP 6.6.1", "values": {"formation energy": -3.221}, "minus_measured": {"formation energy": 0.185}, "volume_above_measured_percent": -0.3}], "meta-GGAs": [{"method": "LAK", "program": "VASP 6.6.1", "values": {"formation energy": -3.319}, "minus_measured": {"formation energy": 0.087}, "volume_above_measured_percent": 0.7, "notes_on_the_results": {"notes": ["Its formation energy is from hcp Ho (space group P6_3/mmc, with weak ferromagnetic 5d moments in LAK), black P (space group Cmce; measured enthalpies usually start from red P or else from white P, which lies higher) and O₂ molecules."]}}, {"method": "MS2", "program": "VASP 6.6.1", "values": {"formation energy": -3.12}, "minus_measured": {"formation energy": 0.286}, "volume_above_measured_percent": -1.5, "notes_on_the_results": {"notes": ["Its formation energy is from hcp Ho (space group P6_3/mmc), black P (space group Cmce; measured enthalpies usually start from red P or else from white P, which lies higher) and O₂ molecules."]}}, {"method": "revTPSS", "program": "VASP 6.6.1", "notes": ["In our tests this functional took one or more elements, which it isn't run on, to energies that seem too low by over 0.1 eV per atom. A compound could do the same."], "values": {"formation energy": -3.07}, "minus_measured": {"formation energy": 0.336}, "volume_above_measured_percent": 0.2, "notes_on_the_results": {"notes": ["Its formation energy is from hcp Ho (space group P6_3/mmc), black P (space group Cmce; measured enthalpies usually start from red P or else from white P, which lies higher) and O₂ molecules."]}}, {"method": "r²SCAN", "program": "our DFT code", "values": {}, "minus_measured": {}, "volume_above_measured_percent": -0.8, "vCPU_hours": 0.097, "longest_run": "Our DFT code, r²SCAN relaxation (12 atoms, 4×4×4 k-mesh, 6 steps): 21 s on 4 vCPUs (Intel Xeon)", "notes_on_the_results": {"notes": ["Its formation energy is from hcp Ho (space group P6_3/mmc; taken without spin, though weak 5d moments would lower it by about 20 meV per atom), black P (space group Cmce; measured enthalpies usually start from red P or else from white P, which lies higher) and O₂ molecules."]}}, {"method": "r²SCAN", "program": "VASP 6.6.1", "values": {}, "minus_measured": {}, "volume_above_measured_percent": -0.8}, {"method": "r²SCAN+D3", "program": "our DFT code", "values": {"formation energy": -3.37}, "minus_measured": {"formation energy": 0.036}, "volume_above_measured_percent": -1.7, "vCPU_hours": 0.079, "longest_run": "Our DFT code, r²SCAN+D3 relaxation (12 atoms, 4×4×4 k-mesh, 6 steps): 20 s on 4 vCPUs (Intel Xeon)"}, {"method": "r²SCAN+D4", "program": "our DFT code", "values": {"formation energy": -3.378}, "minus_measured": {"formation energy": 0.028}, "volume_above_measured_percent": -1.6, "vCPU_hours": 0.059, "longest_run": "Our DFT code, r²SCAN+D4 single point (12 atoms, 256 k-points): 13 s on 4 vCPUs (Intel Xeon)"}, {"method": "r²SCAN+rVV10", "program": "our DFT code", "values": {}, "minus_measured": {}, "volume_above_measured_percent": -1.8, "vCPU_hours": 0.094, "longest_run": "Our DFT code, r²SCAN+rVV10 relaxation (12 atoms, 4×4×4 k-mesh, 5 steps): 22 s on 4 vCPUs (Intel Xeon)"}, {"method": "SCAN", "program": "VASP 6.6.1", "values": {"formation energy": -3.336}, "minus_measured": {"formation energy": 0.07}, "volume_above_measured_percent": -1.8, "notes_on_the_results": {"notes": ["Its formation energy is from hcp Ho (space group P6_3/mmc, with weak ferromagnetic 5d moments in SCAN), black P (space group Cmce; measured enthalpies usually start from red P or else from white P, which lies higher) and O₂ molecules."]}}], "hybrid functionals": [{"method": "B3LYP", "program": "our DFT code", "values": {"formation energy": -3.275}, "minus_measured": {"formation energy": 0.131}, "volume_above_measured_percent": 1.8, "vCPU_hours": 0.39, "longest_run": "Our DFT code, B3LYP relaxation (12 atoms, 3×3×3 k-mesh, 6 steps): 32 s on 16 vCPUs (AMD EPYC)"}, {"method": "HSE06", "program": "our DFT code", "values": {"formation energy": -3.198}, "minus_measured": {"formation energy": 0.208}, "volume_above_measured_percent": -0.4, "vCPU_hours": 0.46, "longest_run": "Our DFT code, HSE06 relaxation (12 atoms, 3×3×3 k-mesh, 5 steps): 59 s on 16 vCPUs (AMD EPYC)"}, {"method": "HSE06+D3", "program": "our DFT code", "values": {"formation energy": -3.274}, "minus_measured": {"formation energy": 0.132}, "volume_above_measured_percent": -2.6, "vCPU_hours": 0.3, "longest_run": "Our DFT code, HSE06+D3 relaxation (12 atoms, 3×3×3 k-mesh, 4 steps): 26 s on 16 vCPUs (AMD EPYC)"}, {"method": "HSEsol", "program": "our DFT code", "values": {"formation energy": -3.302}, "minus_measured": {"formation energy": 0.104}, "volume_above_measured_percent": -2.9, "vCPU_hours": 0.32, "longest_run": "Our DFT code, HSEsol relaxation (12 atoms, 3×3×3 k-mesh, 5 steps): 30 s on 16 vCPUs (AMD EPYC)"}, {"method": "PBE0", "program": "our DFT code", "values": {}, "minus_measured": {}, "volume_above_measured_percent": -0.5, "vCPU_hours": 0.36, "longest_run": "Our DFT code, PBE0 relaxation (12 atoms, 3×3×3 k-mesh, 5 steps): 30 s on 16 vCPUs (AMD EPYC)"}, {"method": "r²SCAN0", "program": "our DFT code", "values": {"formation energy": -3.405}, "minus_measured": {"formation energy": 0.001}, "volume_above_measured_percent": -2.2, "vCPU_hours": 0.47, "longest_run": "Our DFT code, r²SCAN0 relaxation (12 atoms, 3×3×3 k-mesh, 6 steps): 52 s on 16 vCPUs (Intel Xeon)"}, {"method": "r²SCANh", "program": "our DFT code", "values": {"formation energy": -3.362}, "minus_measured": {"formation energy": 0.044}, "volume_above_measured_percent": -1.4, "vCPU_hours": 0.41, "longest_run": "Our DFT code, r²SCANh relaxation (12 atoms, 3×3×3 k-mesh, 4 steps): 52 s on 16 vCPUs (Intel Xeon)"}]}, "without_a_value": [{"methods": ["AM05 in VASP"], "why": "It ran, and gave no value of this that we count. Its report says: Elemental O couldn't be calculated in AM05, so there is no formation energy."}, {"methods": ["OFR2 in VASP"], "why": "Our set-up doesn't run it."}, {"methods": ["r²SCAN-L in VASP"], "why": "Our set-up doesn't run it."}]}